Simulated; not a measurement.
{"formula": "Rb", "space_group": "Im-3m", "property": "thermal expansion", "units": {"linear thermal expansion": "10⁻⁶/K"}, "notes": ["The starting structure is a measured one from the Crystallography Open Database, with 1 atom in the primitive cell.", "A method without structure_from relaxed the crystal itself. Its time sums all of its runs on this crystal, with any search of magnetic orders. A method with structure_from starts from that ground state, whose runs its time leaves out, and so does one with relaxed_again_from, which then relaxes the crystal by its own method. Runs on elements and free atoms, which many crystals share, are mostly left out too. Machines differ, so like runs' times can differ severalfold. K-points are counted before symmetry."], "measured": [{"quantity": "linear thermal expansion", "value": 90, "conditions": "at room temperature", "source": "quoted on the web site tf.uni-kiel.de"}, {"quantity": "Grüneisen parameter", "value": 1.26, "conditions": "at 295 K, from piston-displacement equations of state", "source": "Anderson and Swenson, Physical Review B, 1983"}], "calculated": {"GGAs": [{"method": "PBEsol, quasi-harmonic to first order, at 300 K, on the crystal relaxed again in that", "program": "The DFT code; the learned potential PET-OMAD; the learned potential PET-MAD; the learned potential PET-OMat", "relaxed_again_from": "r²SCAN", "calculation": "quasi-harmonic phonons", "qualified_as": {"linear thermal expansion": "relaxed again to a volume 9% smaller than its ground state's", "Grüneisen parameter": "relaxed again to a volume 9% smaller than its ground state's"}, "notes": ["This first-order formula was chosen here over the full quasi-harmonic one because it matched measured expansions better, and this crystal may have been among those compared."], "caution": "Some of these results are doubtful; see the notes after them.", "values": {"linear thermal expansion": 71.5, "Grüneisen parameter": 1.26}, "minus_measured": {"linear thermal expansion": -18.5, "Grüneisen parameter": 0.0}, "vCPU_hours": 0.34, "longest_run": "PBEsol single point (6 atoms, 72 k-points): 11 s on 4 vCPUs (AMD EPYC)", "notes_on_the_results": {"notes": ["The electrons are smeared by 0.25 eV, which can hide an instability that comes from states near the Fermi level. But in the learned potentials PET-OMAD, PET-MAD and PET-OMat, which relax the structure in place of DFT, the crystal has an imaginary mode of 22i cm⁻¹ at rest or under a slight strain in PET-OMAD, and has modes that are very soft or change very steeply with strain in PET-MAD and PET-OMat.", "In our test the first-order coefficient in plain PBEsol was 14 to 24% too low for five soft metals, of the alkalis and the heaviest p elements.", "In PBEsol the crystal relaxed again to a volume 9% smaller than its ground state's. So a difference from a value for the ground state's structure may be partly the structure's."]}}], "meta-GGAs": [{"method": "r²SCAN, quasi-harmonic to first order, at 300 K", "program": "The DFT code; the learned potential PET-OMAD; the learned potential PET-MAD; the learned potential PET-OMat", "structure_from": "r²SCAN", "calculation": "quasi-harmonic phonons", "notes": ["In our test the first-order coefficient in plain r²SCAN was 14 to 32% too low for Li, Na, K, Mg and Al.", "This first-order formula was chosen here over the full quasi-harmonic one because it matched measured expansions better, and this crystal may have been among those compared."], "values": {"linear thermal expansion": 58.9, "Grüneisen parameter": 1.03}, "minus_measured": {"linear thermal expansion": -31.1, "Grüneisen parameter": -0.23}, "vCPU_hours": 1.1, "longest_run": "r²SCAN single point (6 atoms, 48 k-points): 43 s on 4 vCPUs (AMD EPYC)", "notes_on_the_results": {"notes": ["The electrons are smeared by 0.25 eV, which can hide an instability that comes from states near the Fermi level. But in the learned potentials PET-OMAD, PET-MAD and PET-OMat, which relax the structure in place of DFT, the crystal has an imaginary mode of 22i cm⁻¹ at rest or under a slight strain in PET-OMAD, and has modes that are very soft or change very steeply with strain in PET-MAD and PET-OMat."]}}]}, "without_a_value": [{"methods": ["quasi-harmonic phonons in a learned potential (potential: PET-MAD), on r²SCAN", "quasi-harmonic phonons in a learned potential (potential: PET-OMat), on r²SCAN"], "why": "It ran, and gave no value of this that we count. Its report says: The expansion isn't settled, since some modes change so steeply with strain that the approximation fails by 300 K, as it does near a soft mode or in a very anharmonic crystal."}, {"methods": ["quasi-harmonic phonons in a learned potential (potential: PET-OMAD), on r²SCAN"], "why": "It ran, and gave no value of this that we count. Its report says: Thermal expansion, quasi-harmonic to first order, in the learned potential PET-OMAD, which learned PBEsol: not settled, since on a structure that the potential relaxed and DFT didn't, the crystal's phonons, averaged over its pulls and pushes, have an imaginary mode of 22i cm⁻¹ at q = (0.50, 0.50, 0.03). It may be unstable, or turn so under a slight strain, but a potential can also invent such a mode."}]}